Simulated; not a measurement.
{"formula": "BaF2", "space_group": "Fm-3m", "property": "heat capacity and entropy", "units": {"heat capacity": "J/(K·mol of atoms)", "standard entropy": "J/(K·mol of atoms)"}, "notes": ["A measured heat capacity is at constant pressure, and so tends to lie above one at constant volume. It also includes any share of the spins and of the conduction electrons.", "A measured entropy includes any share of the spins and of the conduction electrons, and what expansion adds, which a value at a fixed volume leaves out.", "The starting structure is a measured one from the Crystallography Open Database, with 3 atoms in the primitive cell.", "A method without structure_from relaxed the crystal itself. Its time sums all of its runs on this crystal, with any search of magnetic orders. A method with structure_from starts from that ground state, whose runs its time leaves out, and so does one with relaxed_again_from, which then relaxes the crystal by its own method. Runs on elements and free atoms, which many crystals share, are mostly left out too. Machines differ, so like runs' times can differ severalfold. K-points are counted before symmetry."], "measured": [{"quantity": "heat capacity", "value": 23.73, "conditions": "at 298.15 K", "source": "quoted by the CRC Handbook of Chemistry and Physics, 2000"}, {"quantity": "standard entropy", "value": 32.13, "conditions": "at 298.15 K", "source": "quoted by the CRC Handbook of Chemistry and Physics, 2000"}], "calculated": {"learned potentials": [{"method": "PET-MAD", "program": "the learned potential PET-MAD", "relaxed_again_from": "r²SCAN", "calculation": "harmonic phonons in a learned potential", "qualified_as": {"heat capacity": "harmonic, at constant volume, on a structure that the potential relaxed and DFT didn't, at 298 K", "standard entropy": "harmonic, on a structure that the potential relaxed and DFT didn't, at 298 K"}, "values": {"heat capacity": 23.2, "standard entropy": 31.4}, "minus_measured": {"heat capacity": -0.5, "standard entropy": -0.7}, "vCPU_hours": 0.046, "longest_run": "phonopy, phonon dispersion from given force constants (3 atoms): 3 s on 4 vCPUs (Intel Xeon)"}, {"method": "PET-MAD, quasi-harmonic to first order, at constant pressure, on a structure that the potential relaxed and DFT didn't, at 300 K", "program": "the learned potential PET-MAD", "relaxed_again_from": "r²SCAN", "calculation": "quasi-harmonic phonons in a learned potential", "values": {"heat capacity": 23.8}, "minus_measured": {"heat capacity": 0.1}, "vCPU_hours": 0.078, "longest_run": "The learned potential PET-MAD, relaxation, and quasi-harmonic phonons in supercells (3-atom unit cell): 51 s on 4 vCPUs (AMD EPYC)"}, {"method": "PET-OMAD", "program": "the learned potential PET-OMAD", "relaxed_again_from": "r²SCAN", "calculation": "harmonic phonons in a learned potential", "qualified_as": {"heat capacity": "harmonic, at constant volume, on a structure that the potential relaxed and DFT didn't, at 298 K", "standard entropy": "harmonic, on a structure that the potential relaxed and DFT didn't, at 298 K"}, "values": {"heat capacity": 23.3, "standard entropy": 32.8}, "minus_measured": {"heat capacity": -0.4, "standard entropy": 0.7}, "vCPU_hours": 0.036, "longest_run": "phonopy, phonon dispersion from given force constants (3 atoms): 2 s on 4 vCPUs (Intel Xeon)"}, {"method": "PET-OMAD, quasi-harmonic to first order, at constant pressure, on a structure that the potential relaxed and DFT didn't, at 300 K", "program": "the learned potential PET-OMAD", "relaxed_again_from": "r²SCAN", "calculation": "quasi-harmonic phonons in a learned potential", "values": {"heat capacity": 24.2}, "minus_measured": {"heat capacity": 0.5}, "vCPU_hours": 0.046, "longest_run": "The learned potential PET-OMAD, relaxation, and quasi-harmonic phonons in supercells (3-atom unit cell): 30 s on 4 vCPUs (AMD EPYC)"}, {"method": "PET-OMat", "program": "the learned potential PET-OMat", "relaxed_again_from": "r²SCAN", "calculation": "harmonic phonons in a learned potential", "qualified_as": {"heat capacity": "harmonic, at constant volume, on a structure that the potential relaxed and DFT didn't, at 298 K", "standard entropy": "harmonic, on a structure that the potential relaxed and DFT didn't, at 298 K"}, "values": {"heat capacity": 23.4, "standard entropy": 32.8}, "minus_measured": {"heat capacity": -0.3, "standard entropy": 0.7}, "vCPU_hours": 0.04, "longest_run": "phonopy, phonon spectrum and thermal properties from given force constants (3 atoms): 2 s on 4 vCPUs (Intel Xeon)"}, {"method": "PET-OMat, quasi-harmonic to first order, at constant pressure, on a structure that the potential relaxed and DFT didn't, at 300 K", "program": "the learned potential PET-OMat", "relaxed_again_from": "r²SCAN", "calculation": "quasi-harmonic phonons in a learned potential", "values": {"heat capacity": 24.1}, "minus_measured": {"heat capacity": 0.4}, "vCPU_hours": 0.067, "longest_run": "The learned potential PET-OMat, relaxation, and quasi-harmonic phonons in supercells (3-atom unit cell): 44 s on 4 vCPUs (AMD EPYC)"}], "GGAs": [{"method": "PBEsol, quasi-harmonic to first order, at constant pressure, with the electrons' part, if any, at 300 K, on the crystal relaxed again in that", "program": "The DFT code; the learned potential PET-OMAD; the learned potential PET-MAD; the learned potential PET-OMat", "relaxed_again_from": "r²SCAN", "calculation": "quasi-harmonic phonons", "notes": ["Learned potentials only chose its wavevectors and screened its stability."], "values": {"heat capacity": 24.1}, "minus_measured": {"heat capacity": 0.4}, "vCPU_hours": 0.28, "longest_run": "PBEsol single point (12 atoms, 36 k-points): 15 s on 4 vCPUs (Intel Xeon)"}], "meta-GGAs": [{"method": "r²SCAN, quasi-harmonic to first order, at constant pressure, with the electrons' part, if any, at 300 K", "program": "The DFT code; the learned potential PET-OMAD; the learned potential PET-MAD; the learned potential PET-OMat", "structure_from": "r²SCAN", "calculation": "quasi-harmonic phonons", "notes": ["Learned potentials only chose its wavevectors and screened its stability."], "values": {"heat capacity": 23.9}, "minus_measured": {"heat capacity": 0.2}, "vCPU_hours": 0.63, "longest_run": "r²SCAN single point (12 atoms, 36 k-points): 52 s on 4 vCPUs (Intel Xeon)"}]}}